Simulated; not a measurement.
{"formula": "LiAlO2", "space_group": "P4_12_12", "property": "formation and cohesive energy", "units": {"formation energy": "eV per atom", "cohesive energy": "eV per atom"}, "notes": ["A measured enthalpy of formation is usually for about 298 K, and from the elements in their standard states. It includes zero-point motion and the heat that the compound and its elements take up from 0 K, which a calculated formation energy leaves out.", "The measured volume is a single paper's, mostly at room temperature, and other papers' can differ from it by 1 or 2%.", "The starting structure is a measured one from the Crystallography Open Database, with 16 atoms in the primitive cell.", "A method without structure_from relaxed the crystal itself. Its time sums all of its runs on this crystal, with any search of magnetic orders. A method with structure_from starts from that ground state, whose runs its time leaves out, and so does one with relaxed_again_from, which then relaxes the crystal by its own method. Runs on elements and free atoms, which many crystals share, are mostly left out too. Machines differ, so like runs' times can differ severalfold. K-points are counted before symmetry."], "measured": [{"quantity": "enthalpy of formation", "value": -3.079, "conditions": "at 298 K, by solution calorimetry, taken here to be of the form with space group P4_12_12", "source": "Samui et al., Journal of Chemical Thermodynamics, 2021"}, {"quantity": "cohesive energy", "value": 5.64, "conditions": "as an enthalpy, which we made from the first enthalpy of formation above and the elements' measured enthalpies of atomisation at 298 K", "source": "for the elements, Cox et al., CODATA Key Values for Thermodynamics, 1989", "remark": "Vibrations, and the free atoms' spin–orbit coupling, usually put such a value below the cohesive energy that is calculated without them, most of all with light or with heavy elements."}], "calculated": {"the local density approximation": [{"method": "LDA", "program": "our DFT code", "notes": ["Its PAW files were made for PBE, and in tests two programs' LDA formation energies typically differed by 0.01 eV per atom, and by 0.02 in oxides."], "values": {"formation energy": -3.015}, "minus_measured": {"formation energy": 0.064}, "volume_above_measured_percent": -3.8, "vCPU_hours": 0.078, "longest_run": "Our DFT code, LDA single point with band energies (16 atoms, 64 k-points, bands at 58 k-points): 23 s on 4 vCPUs (Intel Xeon)"}], "GGAs": [{"method": "BLYP", "program": "our DFT code", "values": {"formation energy": -2.976}, "minus_measured": {"formation energy": 0.103}, "volume_above_measured_percent": 4.5, "vCPU_hours": 0.083, "longest_run": "Our DFT code, BLYP single point with band energies (16 atoms, 54 k-points, bands at 42 k-points): 21 s on 4 vCPUs (Intel Xeon)"}, {"method": "PBE", "program": "our DFT code", "values": {"formation energy": -2.719}, "minus_measured": {"formation energy": 0.36}, "volume_above_measured_percent": 2.9, "vCPU_hours": 0.082, "longest_run": "Our DFT code, PBE single point with band energies (16 atoms, 54 k-points, bands at 42 k-points): 21 s on 4 vCPUs (Intel Xeon)"}, {"method": "PBEsol", "program": "our DFT code", "values": {"formation energy": -2.751}, "minus_measured": {"formation energy": 0.328}, "volume_above_measured_percent": 0.3, "vCPU_hours": 0.078, "longest_run": "Our DFT code, PBEsol single point with band energies (16 atoms, 64 k-points, bands at 58 k-points): 22 s on 4 vCPUs (Intel Xeon)"}, {"method": "revPBE", "program": "our DFT code", "values": {"formation energy": -2.59}, "minus_measured": {"formation energy": 0.489}, "volume_above_measured_percent": 5.8, "vCPU_hours": 0.082, "longest_run": "Our DFT code, revPBE single point with band energies (16 atoms, 54 k-points, bands at 42 k-points): 21 s on 4 vCPUs (Intel Xeon)"}, {"method": "RPBE", "program": "our DFT code", "values": {"formation energy": -2.582}, "minus_measured": {"formation energy": 0.497}, "volume_above_measured_percent": 6.4, "vCPU_hours": 0.081, "longest_run": "Our DFT code, RPBE single point with band energies (16 atoms, 54 k-points, bands at 42 k-points): 20 s on 4 vCPUs (Intel Xeon)"}], "GGAs with dispersion forces": [{"method": "BEEF-vdW", "program": "VASP 6.6.1", "values": {"formation energy": -2.789}, "minus_measured": {"formation energy": 0.29}, "volume_above_measured_percent": 3.4}, {"method": "optB86b-vdW", "program": "VASP 6.6.1", "values": {"formation energy": -2.881}, "minus_measured": {"formation energy": 0.198}, "volume_above_measured_percent": 1.2}, {"method": "optB88-vdW", "program": "VASP 6.6.1", "values": {"formation energy": -3.006}, "minus_measured": {"formation energy": 0.073}, "volume_above_measured_percent": 1.3}, {"method": "PBE+D3", "program": "our DFT code", "values": {"formation energy": -2.778}, "minus_measured": {"formation energy": 0.301}, "volume_above_measured_percent": -0.3, "vCPU_hours": 0.072, "longest_run": "Our DFT code, PBE+D3 single point with band energies (16 atoms, 64 k-points, bands at 58 k-points): 22 s on 4 vCPUs (Intel Xeon)"}, {"method": "rev-vdW-DF2", "program": "VASP 6.6.1", "values": {"formation energy": -2.885}, "minus_measured": {"formation energy": 0.194}, "volume_above_measured_percent": 1.4}, {"method": "revPBE+D3", "program": "our DFT code", "values": {"formation energy": -2.704}, "minus_measured": {"formation energy": 0.375}, "volume_above_measured_percent": -0.8, "vCPU_hours": 0.078, "longest_run": "Our DFT code, revPBE+D3 single point with band energies (16 atoms, 64 k-points, bands at 58 k-points): 22 s on 4 vCPUs (Intel Xeon)"}, {"method": "rVV10", "program": "VASP 6.6.1", "values": {"formation energy": -2.918}, "minus_measured": {"formation energy": 0.161}, "volume_above_measured_percent": 2.4}, {"method": "vdW-DF-cx", "program": "VASP 6.6.1", "values": {"formation energy": -2.804}, "minus_measured": {"formation energy": 0.275}, "volume_above_measured_percent": 1.7}, {"method": "vdW-DF2", "program": "VASP 6.6.1", "values": {"formation energy": -3.137}, "minus_measured": {"formation energy": -0.058}, "volume_above_measured_percent": 4.8}, {"method": "vdW-DF3-opt2", "program": "VASP 6.6.1", "values": {"formation energy": -2.912}, "minus_measured": {"formation energy": 0.167}, "volume_above_measured_percent": 0.8}], "meta-GGAs": [{"method": "LAK", "program": "VASP 6.6.1", "values": {"formation energy": -2.969}, "minus_measured": {"formation energy": 0.11}, "volume_above_measured_percent": 0.5}, {"method": "MS2", "program": "VASP 6.6.1", "values": {"formation energy": -2.814}, "minus_measured": {"formation energy": 0.265}, "volume_above_measured_percent": -0.8}, {"method": "r²SCAN", "program": "our DFT code", "values": {"formation energy": -2.957, "cohesive energy": 5.67}, "minus_measured": {"formation energy": 0.122, "cohesive energy": 0.03}, "volume_above_measured_percent": -0.4, "vCPU_hours": 0.092, "longest_run": "Our DFT code, r²SCAN single point with band energies (16 atoms, 64 k-points, bands at 58 k-points): 26 s on 4 vCPUs (Intel Xeon)"}, {"method": "r²SCAN", "program": "VASP 6.6.1", "values": {"formation energy": -2.969, "cohesive energy": 5.67}, "minus_measured": {"formation energy": 0.11, "cohesive energy": 0.03}, "volume_above_measured_percent": -0.3}, {"method": "r²SCAN+D3", "program": "our DFT code", "values": {"formation energy": -2.987}, "minus_measured": {"formation energy": 0.092}, "volume_above_measured_percent": -1.8, "vCPU_hours": 0.1, "longest_run": "Our DFT code, r²SCAN+D3 single point with band energies (16 atoms, 64 k-points, bands at 58 k-points): 29 s on 4 vCPUs (Intel Xeon)"}, {"method": "r²SCAN+D4", "program": "our DFT code", "values": {"formation energy": -2.985}, "minus_measured": {"formation energy": 0.094}, "volume_above_measured_percent": -1.3, "vCPU_hours": 0.097, "longest_run": "Our DFT code, r²SCAN+D4 single point with band energies (16 atoms, 64 k-points, bands at 58 k-points): 27 s on 4 vCPUs (Intel Xeon)"}, {"method": "r²SCAN+rVV10", "program": "our DFT code", "values": {"formation energy": -2.983, "cohesive energy": 5.75}, "minus_measured": {"formation energy": 0.096, "cohesive energy": 0.11}, "volume_above_measured_percent": -1.2, "vCPU_hours": 0.099, "longest_run": "Our DFT code, r²SCAN+rVV10 relaxation (16 atoms, 64 k-points, 6 steps): 18 s on 4 vCPUs (Intel Xeon)"}, {"method": "SCAN", "program": "VASP 6.6.1", "values": {"formation energy": -3.002}, "minus_measured": {"formation energy": 0.077}, "volume_above_measured_percent": -0.9}], "hybrid functionals": [{"method": "B3LYP", "program": "our DFT code", "values": {"formation energy": -3.106}, "minus_measured": {"formation energy": -0.027}, "volume_above_measured_percent": 1.2, "vCPU_hours": 0.37, "longest_run": "Our DFT code, r²SCAN single point with band energies (16 atoms, 54 k-points, bands at 58 k-points): 29 s on 4 vCPUs (Intel Xeon)"}, {"method": "HSE06", "program": "our DFT code", "values": {"formation energy": -2.837}, "minus_measured": {"formation energy": 0.242}, "volume_above_measured_percent": -0.2, "vCPU_hours": 0.21, "longest_run": "Our DFT code, r²SCAN single point (16 atoms, 64 k-points, spin-polarised): 19 s on 4 vCPUs (Intel Xeon)"}, {"method": "HSE06+D3", "program": "our DFT code", "values": {"formation energy": -2.892}, "minus_measured": {"formation energy": 0.187}, "volume_above_measured_percent": -3.6, "vCPU_hours": 0.23, "longest_run": "Our DFT code, r²SCAN+rVV10 relaxation (16 atoms, 64 k-points, 6 steps): 18 s on 4 vCPUs (Intel Xeon)"}, {"method": "HSEsol", "program": "our DFT code", "values": {"formation energy": -2.885}, "minus_measured": {"formation energy": 0.194}, "volume_above_measured_percent": -2.1, "vCPU_hours": 0.49, "longest_run": "Our DFT code, HSEsol relaxation (16 atoms, 3×3×3 k-mesh, 4 steps): 80 s on 16 vCPUs (Intel Xeon)"}, {"method": "PBE0", "program": "our DFT code", "values": {"formation energy": -2.851}, "minus_measured": {"formation energy": 0.228}, "volume_above_measured_percent": -0.3, "vCPU_hours": 0.37, "longest_run": "Our DFT code, r²SCAN single point with band energies (16 atoms, 64 k-points, bands at 58 k-points): 31 s on 4 vCPUs (Intel Xeon)"}, {"method": "r²SCAN0", "program": "our DFT code", "values": {"formation energy": -3.013}, "minus_measured": {"formation energy": 0.066}, "volume_above_measured_percent": -2.1, "vCPU_hours": 0.3, "longest_run": "Our DFT code, r²SCAN0 relaxation (16 atoms, 3×3×3 k-mesh, 6 steps): 37 s on 16 vCPUs (Intel Xeon)"}, {"method": "r²SCANh", "program": "our DFT code", "values": {"formation energy": -2.98}, "minus_measured": {"formation energy": 0.099}, "volume_above_measured_percent": -1.2, "vCPU_hours": 0.33, "longest_run": "Our DFT code, r²SCANh relaxation (16 atoms, 3×3×3 k-mesh, 5 steps): 43 s on 16 vCPUs (Intel Xeon)"}]}, "without_a_value": [{"methods": ["AM05 in VASP"], "why": "It ran, and gave no value of this that we count. Its report says: Elemental O couldn't be calculated in AM05, so there is no formation energy."}, {"methods": ["revTPSS in VASP"], "why": "Our set-up doesn't run it."}, {"methods": ["OFR2 in VASP"], "why": "Our set-up doesn't run it."}]}